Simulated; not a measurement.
{"formula": "GdScS3", "space_group": "Pnma", "property": "cell", "units": {"volume": "Å³ per atom", "a": "Å", "b": "Å", "c": "Å"}, "notes": ["The measured volume is a single paper's, mostly at room temperature, and other papers' can differ from it by 1 or 2%.", "A calculated cell leaves out zero-point and thermal expansion, unless its method names them.", "The starting structure is a measured one from the Crystallography Open Database, with 20 atoms in the primitive cell.", "Each ground state has the lowest of a few collinear magnetic orders, which needn't be the real crystal's.", "A method without structure_from relaxed the crystal itself. Its time sums all of its runs on this crystal, with any search of magnetic orders. A method with structure_from starts from that ground state, whose runs its time leaves out, and so does one with relaxed_again_from, which then relaxes the crystal by its own method. Runs on elements and free atoms, which many crystals share, are mostly left out too. Machines differ, so like runs' times can differ severalfold. K-points are counted before symmetry."], "measured": [{"quantity": "volume", "value": 21.24, "conditions": "at an unlisted temperature", "source": "Jin et al., Journal of Solid State Chemistry 182, 1075, 2009; COD 1528608"}, {"quantity": "a", "value": 7.036, "conditions": "at an unlisted temperature", "source": "Jin et al., Journal of Solid State Chemistry 182, 1075, 2009; COD 1528608"}, {"quantity": "b", "value": 9.457, "conditions": "at an unlisted temperature", "source": "Jin et al., Journal of Solid State Chemistry 182, 1075, 2009; COD 1528608"}, {"quantity": "c", "value": 6.383, "conditions": "at an unlisted temperature", "source": "Jin et al., Journal of Solid State Chemistry 182, 1075, 2009; COD 1528608"}], "calculated": {"the local density approximation": [{"method": "LDA", "program": "our DFT code", "values": {"volume": 20.1, "a": 6.962, "b": 9.263, "c": 6.232}, "minus_measured": {"volume": -1.14, "a": -0.074, "b": -0.194, "c": -0.151}, "volume_above_measured_percent": -5.4, "magnetic_order": "antiferromagnetic, undecided", "vCPU_hours": 3.2, "longest_run": "Our DFT code, LDA single point (20 atoms, 96 k-points, spin-polarised): 1.7 min on 16 vCPUs (Intel Xeon)"}], "GGAs": [{"method": "AM05", "program": "VASP 6.6.1", "values": {"volume": 20.87, "a": 7.011, "b": 9.414, "c": 6.325}, "minus_measured": {"volume": -0.37, "a": -0.025, "b": -0.043, "c": -0.058}, "volume_above_measured_percent": -1.7, "magnetic_order": "antiferromagnetic, undecided"}, {"method": "BLYP", "program": "our DFT code", "values": {"volume": 22.84, "a": 7.125, "b": 9.754, "c": 6.574}, "minus_measured": {"volume": 1.6, "a": 0.089, "b": 0.297, "c": 0.191}, "volume_above_measured_percent": 7.6, "magnetic_order": "antiferromagnetic, undecided", "vCPU_hours": 2.6, "longest_run": "Our DFT code, BLYP single point (20 atoms, 90 k-points, spin-polarised): 2.7 min on 16 vCPUs (Intel Xeon)"}, {"method": "PBE", "program": "VASP 6.6.1", "values": {"volume": 21.71, "a": 7.068, "b": 9.552, "c": 6.43}, "minus_measured": {"volume": 0.47, "a": 0.032, "b": 0.095, "c": 0.047}, "volume_above_measured_percent": 2.2, "magnetic_order": "antiferromagnetic, undecided"}, {"method": "PBE", "program": "our DFT code", "values": {"volume": 21.69, "a": 7.067, "b": 9.547, "c": 6.43}, "minus_measured": {"volume": 0.45, "a": 0.031, "b": 0.09, "c": 0.047}, "volume_above_measured_percent": 2.1, "magnetic_order": "antiferromagnetic, undecided", "vCPU_hours": 2.2, "longest_run": "Our DFT code, PBE single point with band energies (20 atoms, 96 k-points, bands at 57 k-points, spin-polarised): 2.2 min on 16 vCPUs (Intel Xeon)"}, {"method": "PBEsol", "program": "our DFT code", "values": {"volume": 20.71, "a": 7.012, "b": 9.373, "c": 6.304}, "minus_measured": {"volume": -0.53, "a": -0.024, "b": -0.084, "c": -0.079}, "volume_above_measured_percent": -2.5, "magnetic_order": "antiferromagnetic, undecided", "vCPU_hours": 2.2, "longest_run": "Our DFT code, PBEsol single point (40 atoms, 12 k-points, spin-polarised, light settings): 57 s on 16 vCPUs (Intel Xeon)"}, {"method": "PBEsol", "program": "VASP 6.6.1", "values": {"volume": 20.73, "a": 7.01, "b": 9.382, "c": 6.304}, "minus_measured": {"volume": -0.51, "a": -0.026, "b": -0.075, "c": -0.079}, "volume_above_measured_percent": -2.4, "magnetic_order": "antiferromagnetic, undecided"}, {"method": "revPBE", "program": "our DFT code", "values": {"volume": 22.24, "a": 7.097, "b": 9.65, "c": 6.495}, "minus_measured": {"volume": 1.0, "a": 0.061, "b": 0.193, "c": 0.112}, "volume_above_measured_percent": 4.7, "magnetic_order": "antiferromagnetic, undecided", "vCPU_hours": 2.0, "longest_run": "Our DFT code, revPBE single point (40 atoms, 8 k-points, spin-polarised, light settings): 60 s on 4 vCPUs (Intel Xeon)"}, {"method": "RPBE", "program": "our DFT code", "values": {"volume": 22.45, "a": 7.109, "b": 9.688, "c": 6.519}, "minus_measured": {"volume": 1.21, "a": 0.073, "b": 0.231, "c": 0.136}, "volume_above_measured_percent": 5.7, "magnetic_order": "antiferromagnetic, undecided", "vCPU_hours": 2.0, "longest_run": "Our DFT code, RPBE single point (20 atoms, 90 k-points, spin-polarised): 1.8 min on 16 vCPUs (Intel Xeon)"}], "GGAs with dispersion forces": [{"method": "BEEF-vdW", "program": "VASP 6.6.1", "values": {"volume": 22.02, "a": 7.084, "b": 9.608, "c": 6.47}, "minus_measured": {"volume": 0.78, "a": 0.048, "b": 0.151, "c": 0.087}, "volume_above_measured_percent": 3.7, "magnetic_order": "antiferromagnetic, undecided"}, {"method": "optB86b-vdW", "program": "VASP 6.6.1", "values": {"volume": 21.16, "a": 7.051, "b": 9.448, "c": 6.353}, "minus_measured": {"volume": -0.08, "a": 0.015, "b": -0.009, "c": -0.03}, "volume_above_measured_percent": -0.3, "magnetic_order": "antiferromagnetic, undecided"}, {"method": "optB88-vdW", "program": "VASP 6.6.1", "values": {"volume": 21.5, "a": 7.071, "b": 9.5, "c": 6.403}, "minus_measured": {"volume": 0.26, "a": 0.035, "b": 0.043, "c": 0.02}, "volume_above_measured_percent": 1.3, "magnetic_order": "antiferromagnetic, undecided"}, {"method": "PBE+D3", "program": "our DFT code", "values": {"volume": 20.81, "a": 7.023, "b": 9.388, "c": 6.313}, "minus_measured": {"volume": -0.43, "a": -0.013, "b": -0.069, "c": -0.07}, "volume_above_measured_percent": -2.0, "magnetic_order": "antiferromagnetic, undecided", "vCPU_hours": 2.4, "longest_run": "Our DFT code, PBE+D3 single point with band energies (20 atoms, 96 k-points, bands at 68 k-points, spin-polarised): 2.0 min on 16 vCPUs (Intel Xeon)"}, {"method": "rev-vdW-DF2", "program": "VASP 6.6.1", "values": {"volume": 21.21, "a": 7.054, "b": 9.455, "c": 6.362}, "minus_measured": {"volume": -0.03, "a": 0.018, "b": -0.002, "c": -0.021}, "volume_above_measured_percent": -0.1, "magnetic_order": "antiferromagnetic, undecided"}, {"method": "revPBE+D3", "program": "our DFT code", "values": {"volume": 20.49, "a": 7.009, "b": 9.343, "c": 6.258}, "minus_measured": {"volume": -0.75, "a": -0.027, "b": -0.114, "c": -0.125}, "volume_above_measured_percent": -3.5, "magnetic_order": "antiferromagnetic, undecided", "vCPU_hours": 1.9, "longest_run": "Our DFT code, revPBE+D3 single point (20 atoms, 96 k-points, spin-polarised): 72 s on 4 vCPUs (Intel Xeon)"}, {"method": "rVV10", "program": "VASP 6.6.1", "values": {"volume": 21.86, "a": 7.099, "b": 9.556, "c": 6.446}, "minus_measured": {"volume": 0.62, "a": 0.063, "b": 0.099, "c": 0.063}, "volume_above_measured_percent": 2.9, "magnetic_order": "antiferromagnetic, undecided"}, {"method": "vdW-DF-cx", "program": "VASP 6.6.1", "values": {"volume": 20.89, "a": 7.036, "b": 9.404, "c": 6.314}, "minus_measured": {"volume": -0.35, "a": 0.0, "b": -0.053, "c": -0.069}, "volume_above_measured_percent": -1.6, "magnetic_order": "antiferromagnetic, undecided"}, {"method": "vdW-DF2", "program": "VASP 6.6.1", "values": {"volume": 23.08, "a": 7.17, "b": 9.761, "c": 6.596}, "minus_measured": {"volume": 1.84, "a": 0.134, "b": 0.304, "c": 0.213}, "volume_above_measured_percent": 8.7, "magnetic_order": "antiferromagnetic, undecided"}, {"method": "vdW-DF3-opt2", "program": "VASP 6.6.1", "values": {"volume": 21.09, "a": 7.047, "b": 9.432, "c": 6.346}, "minus_measured": {"volume": -0.15, "a": 0.011, "b": -0.025, "c": -0.037}, "volume_above_measured_percent": -0.7, "magnetic_order": "antiferromagnetic, undecided"}], "meta-GGAs": [{"method": "LAK", "program": "VASP 6.6.1", "values": {"volume": 22.24, "a": 7.089, "b": 9.643, "c": 6.507}, "minus_measured": {"volume": 1.0, "a": 0.053, "b": 0.186, "c": 0.124}, "volume_above_measured_percent": 4.7, "magnetic_order": "antiferromagnetic, undecided"}, {"method": "r²SCAN", "program": "our DFT code", "values": {"volume": 21.57, "a": 7.055, "b": 9.525, "c": 6.418}, "minus_measured": {"volume": 0.33, "a": 0.019, "b": 0.068, "c": 0.035}, "volume_above_measured_percent": 1.6, "magnetic_order": "antiferromagnetic, undecided", "vCPU_hours": 2.4, "longest_run": "Our DFT code, r²SCAN single point with band energies (20 atoms, 96 k-points, bands at 4 k-points, spin-polarised): 91 s on 16 vCPUs (Intel Xeon)"}, {"method": "r²SCAN", "program": "VASP 6.6.1", "values": {"volume": 21.56, "a": 7.055, "b": 9.523, "c": 6.418}, "minus_measured": {"volume": 0.32, "a": 0.019, "b": 0.066, "c": 0.035}, "volume_above_measured_percent": 1.5, "magnetic_order": "antiferromagnetic, undecided"}, {"method": "r²SCAN", "program": "ABINIT 10.8.3", "values": {"volume": 21.66, "a": 7.066, "b": 9.537, "c": 6.427}, "minus_measured": {"volume": 0.42, "a": 0.03, "b": 0.08, "c": 0.044}, "volume_above_measured_percent": 2.0, "magnetic_order": "antiferromagnetic, undecided"}, {"method": "r²SCAN+D3", "program": "our DFT code", "values": {"volume": 21.19, "a": 7.036, "b": 9.456, "c": 6.369}, "minus_measured": {"volume": -0.05, "a": 0.0, "b": -0.001, "c": -0.014}, "volume_above_measured_percent": -0.2, "magnetic_order": "antiferromagnetic, undecided", "vCPU_hours": 2.2, "longest_run": "Our DFT code, r²SCAN+D3 single point (20 atoms, 3×3×3 k-mesh, spin-polarised, light settings): 58 s on 4 vCPUs (Intel Xeon)"}, {"method": "r²SCAN+D4", "program": "our DFT code", "values": {"volume": 21.33, "a": 7.042, "b": 9.482, "c": 6.389}, "minus_measured": {"volume": 0.09, "a": 0.006, "b": 0.025, "c": 0.006}, "volume_above_measured_percent": 0.4, "magnetic_order": "antiferromagnetic, undecided", "vCPU_hours": 2.9, "longest_run": "Our DFT code, r²SCAN+D4 single point with band energies (20 atoms, 96 k-points, bands at 4 k-points, spin-polarised): 95 s on 16 vCPUs (Intel Xeon)"}, {"method": "r²SCAN+rVV10", "program": "our DFT code", "values": {"volume": 21.3, "a": 7.047, "b": 9.473, "c": 6.381}, "minus_measured": {"volume": 0.06, "a": 0.011, "b": 0.016, "c": -0.002}, "volume_above_measured_percent": 0.3, "magnetic_order": "antiferromagnetic, undecided", "vCPU_hours": 2.7, "longest_run": "Our DFT code, r²SCAN+rVV10 single point (20 atoms, 96 k-points, spin-polarised): 1.8 min on 16 vCPUs (Intel Xeon)"}], "hybrid functionals": [{"method": "B3LYP", "program": "our DFT code", "values": {"volume": 22.43, "a": 7.084, "b": 9.692, "c": 6.532}, "minus_measured": {"volume": 1.19, "a": 0.048, "b": 0.235, "c": 0.149}, "volume_above_measured_percent": 5.6, "magnetic_order": "antiferromagnetic, undecided", "vCPU_hours": 9.8, "longest_run": "Our DFT code, B3LYP relaxation (20 atoms, 18 k-points, spin-polarised, 6 steps): 12 min on 16 vCPUs (Intel Xeon)"}, {"method": "HSE06", "program": "our DFT code", "values": {"volume": 21.53, "a": 7.041, "b": 9.522, "c": 6.422}, "minus_measured": {"volume": 0.29, "a": 0.005, "b": 0.065, "c": 0.039}, "volume_above_measured_percent": 1.4, "magnetic_order": "antiferromagnetic, undecided", "vCPU_hours": 9.0, "longest_run": "Our DFT code, HSE06 relaxation (20 atoms, 18 k-points, spin-polarised, 4 steps): 4.3 min on 16 vCPUs (Intel Xeon)"}, {"method": "HSE06+D3", "program": "our DFT code", "values": {"volume": 20.53, "a": 6.993, "b": 9.348, "c": 6.282}, "minus_measured": {"volume": -0.71, "a": -0.043, "b": -0.109, "c": -0.101}, "volume_above_measured_percent": -3.3, "magnetic_order": "antiferromagnetic, undecided", "vCPU_hours": 8.8, "longest_run": "Our DFT code, HSE06+D3 single point (20 atoms, 18 k-points, spin-polarised): 7.4 min on 16 vCPUs (Intel Xeon)"}, {"method": "HSEsol", "program": "our DFT code", "values": {"volume": 20.9, "a": 7.008, "b": 9.409, "c": 6.34}, "minus_measured": {"volume": -0.34, "a": -0.028, "b": -0.048, "c": -0.043}, "volume_above_measured_percent": -1.6, "magnetic_order": "antiferromagnetic, undecided", "vCPU_hours": 27, "longest_run": "Our DFT code, HSEsol relaxation (20 atoms, 18 k-points, spin-polarised, 6 steps): 35 min on 16 vCPUs (Intel Xeon)"}, {"method": "PBE0", "program": "our DFT code", "values": {"volume": 21.52, "a": 7.04, "b": 9.52, "c": 6.421}, "minus_measured": {"volume": 0.28, "a": 0.004, "b": 0.063, "c": 0.038}, "volume_above_measured_percent": 1.3, "magnetic_order": "antiferromagnetic, undecided", "vCPU_hours": 9.8, "longest_run": "Our DFT code, PBE0 single point (20 atoms, 18 k-points, spin-polarised): 8.8 min on 16 vCPUs (Intel Xeon)"}, {"method": "r²SCAN0", "program": "our DFT code", "values": {"volume": 21.53, "a": 7.044, "b": 9.52, "c": 6.423}, "minus_measured": {"volume": 0.29, "a": 0.008, "b": 0.063, "c": 0.04}, "volume_above_measured_percent": 1.4, "magnetic_order": "antiferromagnetic, undecided", "vCPU_hours": 13, "longest_run": "Our DFT code, r²SCAN0 single point (20 atoms, 18 k-points, spin-polarised): 12 min on 16 vCPUs (Intel Xeon)"}, {"method": "r²SCANh", "program": "our DFT code", "values": {"volume": 21.55, "a": 7.051, "b": 9.524, "c": 6.418}, "minus_measured": {"volume": 0.31, "a": 0.015, "b": 0.067, "c": 0.035}, "volume_above_measured_percent": 1.5, "magnetic_order": "antiferromagnetic, undecided", "vCPU_hours": 9.3, "longest_run": "Our DFT code, r²SCANh single point (20 atoms, 18 k-points, spin-polarised): 10 min on 16 vCPUs (Intel Xeon)"}]}, "without_a_value": [{"methods": ["SCAN in VASP"], "why": "Our set-up doesn't run it."}, {"methods": ["revTPSS in VASP"], "why": "Our set-up doesn't run it."}, {"methods": ["MS2 in VASP"], "why": "Our set-up doesn't run it."}, {"methods": ["r²SCAN-L in VASP"], "why": "Our set-up doesn't run it."}, {"methods": ["OFR2 in VASP"], "why": "Our set-up doesn't run it."}]}